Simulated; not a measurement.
{"formula": "Cr2GaC", "space_group": "P6_3/mmc", "property": "stiffness", "units": {"bulk modulus": "GPa"}, "notes": ["Crystals usually soften as they warm, so a modulus that is measured at room temperature tends to lie below the true one at 0 K.", "The starting structure is a calculated one from the Materials Project, with 8 atoms in the primitive cell.", "Each ground state has the lowest of a few collinear magnetic orders, which needn't be the real crystal's.", "A method without structure_from relaxed the crystal itself. Its time sums all of its runs on this crystal, with any search of magnetic orders. A method with structure_from starts from that ground state, whose runs its time leaves out, and so does one with relaxed_again_from, which then relaxes the crystal by its own method. Runs on elements and free atoms, which many crystals share, are mostly left out too. Machines differ, so like runs' times can differ severalfold. K-points are counted before symmetry."], "notes_on_several_methods": [{"methods": ["HSE06", "HSE06+D3", "r²SCAN0", "r²SCANh"], "note": "Those differ slightly, which adds to the error of any difference between the runs, and can by itself fail a check."}], "measured": [{"quantity": "bulk modulus", "value": 188, "conditions": "by x-ray diffraction under pressure, on a polycrystal", "source": "Manoun et al., Journal of Alloys and Compounds, 2010"}], "calculated": {"learned potentials": [{"method": "PET-OMat, Reuss's bound at 300 K, on a structure that the potential relaxed and DFT didn't", "program": "the learned potential PET-OMat", "relaxed_again_from": "r²SCAN", "calculation": "quasi-harmonic phonons in a learned potential", "values": {"bulk modulus": 146}, "details": {"bulk modulus": "and 162.4 at 0 K without vibrations"}, "minus_measured": {"bulk modulus": -42}, "vCPU_hours": 0.23, "longest_run": "The learned potential PET-OMat, relaxation, and quasi-harmonic phonons in supercells (8-atom unit cell): 3.1 min on 4 vCPUs (AMD EPYC)"}], "the local density approximation": [{"method": "LDA", "program": "our DFT code", "structure_from": "LDA", "calculation": "small strains", "values": {"bulk modulus": 217}, "minus_measured": {"bulk modulus": 29}, "vCPU_hours": 0.64, "longest_run": "Our DFT code, LDA relaxation in a fixed cell for the elastic constants (8 atoms, 3,456 k-points, 4 steps): 60 s on 16 vCPUs (AMD EPYC)"}], "GGAs": [{"method": "AM05", "program": "VASP 6.6.1", "structure_from": "AM05", "calculation": "small strains", "values": {"bulk modulus": 204}, "minus_measured": {"bulk modulus": 16}}, {"method": "BLYP", "program": "our DFT code", "structure_from": "BLYP", "calculation": "small strains", "magnetic_order_of_its_ground_state": "antiferromagnetic", "values": {"bulk modulus": 138}, "minus_measured": {"bulk modulus": -50}, "vCPU_hours": 7.6, "longest_run": "Our DFT code, BLYP relaxation in a fixed cell for the elastic constants (16 atoms, 1,430 k-points, spin-polarised, 4 steps): 5.2 min on 16 vCPUs (AMD EPYC)"}, {"method": "PBE", "program": "our DFT code", "structure_from": "PBE", "calculation": "small strains", "magnetic_order_of_its_ground_state": "antiferromagnetic", "values": {"bulk modulus": 168}, "minus_measured": {"bulk modulus": -20}, "vCPU_hours": 5.4, "longest_run": "Our DFT code, PBE relaxation in a fixed cell for the elastic constants (16 atoms, 1,430 k-points, spin-polarised, 4 steps): 5.9 min on 16 vCPUs (Intel Xeon)"}, {"method": "PBEsol", "program": "our DFT code", "structure_from": "PBEsol", "calculation": "small strains", "magnetic_order_of_its_ground_state": "antiferromagnetic, undecided", "values": {"bulk modulus": 193}, "minus_measured": {"bulk modulus": 5}, "vCPU_hours": 8.1, "longest_run": "Our DFT code, PBEsol relaxation in a fixed cell for the elastic constants (16 atoms, 1,716 k-points, spin-polarised, 4 steps): 8.9 min on 16 vCPUs (Intel Xeon)"}, {"method": "revPBE", "program": "our DFT code", "structure_from": "revPBE", "calculation": "small strains", "magnetic_order_of_its_ground_state": "antiferromagnetic", "values": {"bulk modulus": 153}, "minus_measured": {"bulk modulus": -35}, "vCPU_hours": 5.1, "longest_run": "Our DFT code, revPBE relaxation in a fixed cell for the elastic constants (16 atoms, 1,430 k-points, spin-polarised, 4 steps): 3.9 min on 16 vCPUs (AMD EPYC)"}, {"method": "RPBE", "program": "our DFT code", "structure_from": "RPBE", "calculation": "small strains", "magnetic_order_of_its_ground_state": "antiferromagnetic", "values": {"bulk modulus": 149}, "minus_measured": {"bulk modulus": -39}, "vCPU_hours": 4.2, "longest_run": "Our DFT code, RPBE relaxation in a fixed cell for the elastic constants (16 atoms, 1,430 k-points, spin-polarised, 4 steps): 2.7 min on 16 vCPUs (AMD EPYC)"}], "GGAs with dispersion forces": [{"method": "BEEF-vdW", "program": "VASP 6.6.1", "structure_from": "BEEF-vdW", "calculation": "small strains", "magnetic_order_of_its_ground_state": "antiferromagnetic", "values": {"bulk modulus": 155}, "minus_measured": {"bulk modulus": -33}}, {"method": "optB86b-vdW", "program": "VASP 6.6.1", "structure_from": "optB86b-vdW", "calculation": "small strains", "magnetic_order_of_its_ground_state": "antiferromagnetic, undecided", "values": {"bulk modulus": 178}, "minus_measured": {"bulk modulus": -10}}, {"method": "optB88-vdW", "program": "VASP 6.6.1", "structure_from": "optB88-vdW", "calculation": "small strains", "magnetic_order_of_its_ground_state": "antiferromagnetic", "values": {"bulk modulus": 166}, "minus_measured": {"bulk modulus": -22}}, {"method": "PBE+D3", "program": "our DFT code", "structure_from": "PBE+D3", "calculation": "small strains", "magnetic_order_of_its_ground_state": "antiferromagnetic", "values": {"bulk modulus": 186}, "minus_measured": {"bulk modulus": -2}, "vCPU_hours": 6.0, "longest_run": "Our DFT code, PBE+D3 relaxation in a fixed cell for the elastic constants (16 atoms, 1,430 k-points, spin-polarised, 4 steps): 5.3 min on 16 vCPUs (Intel Xeon)"}, {"method": "rev-vdW-DF2", "program": "VASP 6.6.1", "structure_from": "rev-vdW-DF2", "calculation": "small strains", "magnetic_order_of_its_ground_state": "antiferromagnetic, undecided", "values": {"bulk modulus": 177}, "minus_measured": {"bulk modulus": -11}}, {"method": "revPBE+D3", "program": "our DFT code", "structure_from": "revPBE+D3", "calculation": "small strains", "magnetic_order_of_its_ground_state": "antiferromagnetic", "values": {"bulk modulus": 190}, "minus_measured": {"bulk modulus": 2}, "vCPU_hours": 7.0, "longest_run": "Our DFT code, revPBE+D3 relaxation in a fixed cell for the elastic constants (16 atoms, 1,716 k-points, spin-polarised, 5 steps): 5.5 min on 16 vCPUs (AMD EPYC)"}, {"method": "rVV10", "program": "VASP 6.6.1", "structure_from": "rVV10", "calculation": "small strains", "magnetic_order_of_its_ground_state": "antiferromagnetic", "values": {"bulk modulus": 164}, "minus_measured": {"bulk modulus": -24}}, {"method": "vdW-DF-cx", "program": "VASP 6.6.1", "structure_from": "vdW-DF-cx", "calculation": "small strains", "magnetic_order_of_its_ground_state": "antiferromagnetic, undecided", "values": {"bulk modulus": 186}, "minus_measured": {"bulk modulus": -2}}, {"method": "vdW-DF2", "program": "VASP 6.6.1", "structure_from": "vdW-DF2", "calculation": "small strains", "magnetic_order_of_its_ground_state": "antiferromagnetic", "values": {"bulk modulus": 127}, "minus_measured": {"bulk modulus": -61}}, {"method": "vdW-DF3-opt2", "program": "VASP 6.6.1", "structure_from": "vdW-DF3-opt2", "calculation": "small strains", "magnetic_order_of_its_ground_state": "antiferromagnetic, undecided", "values": {"bulk modulus": 180}, "minus_measured": {"bulk modulus": -8}}], "meta-GGAs": [{"method": "LAK", "program": "VASP 6.6.1", "structure_from": "LAK", "calculation": "small strains", "magnetic_order_of_its_ground_state": "antiferromagnetic", "values": {"bulk modulus": 136}, "minus_measured": {"bulk modulus": -52}}, {"method": "MS2", "program": "VASP 6.6.1", "structure_from": "MS2", "calculation": "small strains", "magnetic_order_of_its_ground_state": "antiferromagnetic", "notes": ["In our tests on magnetic metals, MS2's runs in VASP on one structure settled in states up to 0.17 eV per atom apart."], "values": {"bulk modulus": 150}, "minus_measured": {"bulk modulus": -38}}, {"method": "r²SCAN", "program": "our DFT code", "structure_from": "r²SCAN", "calculation": "small strains", "magnetic_order_of_its_ground_state": "antiferromagnetic", "values": {"bulk modulus": 143}, "minus_measured": {"bulk modulus": -45}, "vCPU_hours": 4.3, "longest_run": "Our DFT code, r²SCAN relaxation in a fixed cell for the elastic constants (8 atoms, 3,174 k-points, spin-polarised, 3 steps): 6.4 min on 4 vCPUs (Intel Xeon 6975P-C)"}, {"method": "r²SCAN", "program": "VASP 6.6.1", "structure_from": "r²SCAN", "calculation": "small strains", "magnetic_order_of_its_ground_state": "antiferromagnetic", "values": {"bulk modulus": 143}, "minus_measured": {"bulk modulus": -45}}, {"method": "r²SCAN+D3", "program": "our DFT code", "structure_from": "r²SCAN+D3", "calculation": "small strains", "magnetic_order_of_its_ground_state": "antiferromagnetic", "values": {"bulk modulus": 148}, "minus_measured": {"bulk modulus": -40}, "vCPU_hours": 5.3, "longest_run": "Our DFT code, r²SCAN+D3 relaxation in a fixed cell for the elastic constants (8 atoms, 3,174 k-points, spin-polarised, 5 steps): 9.6 min on 16 vCPUs (AMD EPYC)"}, {"method": "r²SCAN+D4", "program": "our DFT code", "structure_from": "r²SCAN+D4", "calculation": "small strains", "magnetic_order_of_its_ground_state": "antiferromagnetic", "values": {"bulk modulus": 147}, "minus_measured": {"bulk modulus": -41}, "vCPU_hours": 5.7, "longest_run": "Our DFT code, r²SCAN+D4 relaxation in a fixed cell for the elastic constants (8 atoms, 3,174 k-points, spin-polarised, 4 steps): 10 min on 16 vCPUs (Intel Xeon)"}, {"method": "r²SCAN+rVV10", "program": "our DFT code", "structure_from": "r²SCAN+rVV10", "calculation": "small strains", "magnetic_order_of_its_ground_state": "antiferromagnetic", "values": {"bulk modulus": 147}, "minus_measured": {"bulk modulus": -41}, "vCPU_hours": 4.4, "longest_run": "Our DFT code, r²SCAN+rVV10 relaxation in a fixed cell for the elastic constants (8 atoms, 3,174 k-points, spin-polarised, 5 steps): 6.5 min on 16 vCPUs (AMD EPYC)"}, {"method": "r²SCAN, Reuss's bound at 300 K", "program": "Our DFT code; the learned potential PET-OMat", "structure_from": "r²SCAN", "calculation": "quasi-harmonic phonons", "magnetic_order_of_its_ground_state": "antiferromagnetic", "notes": ["Learned potentials only chose its wavevectors and screened its stability."], "values": {"bulk modulus": 136}, "details": {"bulk modulus": "and 143.6 at 0 K without vibrations"}, "minus_measured": {"bulk modulus": -52}, "vCPU_hours": 2.5, "H100_GPU_hours": 0.00087, "longest_run": "Our DFT code, r²SCAN single point (16 atoms, 160 k-points, spin-polarised): 4.0 min on 4 vCPUs (Intel Xeon Platinum 8175M)"}], "hybrid functionals": [{"method": "HSE06", "program": "our DFT code", "structure_from": "HSE06", "calculation": "small strains in HSE06", "magnetic_order_of_its_ground_state": "antiferromagnetic", "values": {"bulk modulus": 128}, "minus_measured": {"bulk modulus": -60}, "vCPU_hours": 17, "longest_run": "Our DFT code, HSE06 relaxation in a fixed cell for the elastic constants (8 atoms, 162 k-points, spin-polarised, 6 steps): 9.0 min on 16 vCPUs (AMD EPYC)", "notes_on_the_results": {"notes": ["Our DFT code strained the relaxed crystal in HSE06. Its largest moment is 2.37 μB. Its stresses are corrected for a coarse k-mesh by runs of r²SCAN.", "With 300 k-points on the coarse mesh in place of 162, the bulk and shear moduli are 133 and 96.6 GPa, and single strains' stiffnesses move by up to 4%."]}}, {"method": "HSE06+D3", "program": "our DFT code", "structure_from": "HSE06+D3", "calculation": "small strains in HSE06", "magnetic_order_of_its_ground_state": "antiferromagnetic", "values": {"bulk modulus": 125}, "minus_measured": {"bulk modulus": -63}, "vCPU_hours": 29, "longest_run": "Our DFT code, r²SCAN+rVV10 relaxation in a fixed cell for the elastic constants (8 atoms, 3,174 k-points, spin-polarised, 4 steps): 14 min on 16 vCPUs (Intel Xeon)", "notes_on_the_results": {"notes": ["Our DFT code strained the relaxed crystal in HSE06+D3. Its largest moment is 2.17 μB. Its stresses are corrected for a coarse k-mesh by runs of r²SCAN+rVV10.", "With 300 k-points on the coarse mesh in place of 162, the bulk and shear moduli are 126 and 110 GPa, and single strains' stiffnesses move by up to 3%."]}}, {"method": "r²SCAN0", "program": "our DFT code", "structure_from": "r²SCAN0", "calculation": "small strains in a hybrid", "magnetic_order_of_its_ground_state": "antiferromagnetic", "notes": ["With unscreened exchange a metal's shear constants may be further off."], "values": {"bulk modulus": 145}, "minus_measured": {"bulk modulus": -43}, "vCPU_hours": 20, "longest_run": "Our DFT code, r²SCAN relaxation in a fixed cell for the elastic constants (8 atoms, 3,174 k-points, spin-polarised, 4 steps): 17 min on 16 vCPUs (Intel Xeon)", "notes_on_the_results": {"notes": ["Our DFT code strained the relaxed crystal in r²SCAN0. Its largest moment is 2.51 μB. Its stresses are corrected for a coarse k-mesh by runs of r²SCAN.", "With 300 k-points on the coarse mesh in place of 162, the bulk and shear moduli are 146 and 99.7 GPa, and single strains' stiffnesses move by up to 9%."]}}, {"method": "r²SCANh", "program": "our DFT code", "structure_from": "r²SCANh", "calculation": "small strains in a hybrid", "magnetic_order_of_its_ground_state": "antiferromagnetic", "notes": ["With unscreened exchange a metal's shear constants may be further off."], "values": {"bulk modulus": 126}, "minus_measured": {"bulk modulus": -62}, "vCPU_hours": 14, "longest_run": "Our DFT code, r²SCAN relaxation in a fixed cell for the elastic constants (8 atoms, 3,174 k-points, spin-polarised, 4 steps): 7.1 min on 16 vCPUs (AMD EPYC)", "notes_on_the_results": {"notes": ["Our DFT code strained the relaxed crystal in r²SCANh. Its largest moment is 2.16 μB. Its stresses are corrected for a coarse k-mesh by runs of r²SCAN.", "With 300 k-points on the coarse mesh in place of 162, the bulk and shear moduli are 108 and 99.0 GPa, and single strains' stiffnesses move by up to 16%."]}}]}, "without_a_value": [{"methods": ["small strains, on SCAN in VASP"], "why": "It ran, and gave no value of this that we count. Its report says: Stiffness: no result. A strained cell's calculation didn't finish."}, {"methods": ["the RPA on the bulk modulus, on r²SCAN in our DFT code"], "why": "Our set-up doesn't run it: As it's set up here, it takes no magnet with little or no gap. In our tests two programs' moduli differed by 10% for Ni and for FePt, and by 20% for Fe. That goes by its ground state in r²SCAN, and not by the real crystal."}, {"methods": ["AFQMC on the volume, on r²SCAN in our DFT code"], "why": "Our set-up doesn't run it: As it's set up here, AFQMC walks closed shells at one k-point, so it takes only an insulator without moments, and this crystal isn't one."}, {"methods": ["small strains, on PBE+U in our DFT code"], "why": "Our set-up doesn't run it: It has no ground state to start from. PBE+U's Hubbard U and elements' energies were fitted to oxides, and don't hold in an alloy."}, {"methods": ["small strains in a hybrid, on HSEsol in our DFT code"], "why": "It ran, and gave no value of this that we count. Its report says: There are no reliable elastic constants in HSEsol. The different strains' stresses disagree too much to give reliable elastic constants."}, {"methods": ["small strains in a hybrid, on PBE0 in our DFT code"], "why": "It ran, and gave no value of this that we count. Its report says: There are no reliable elastic constants in PBE0. A strained cell lies 2.1 meV per atom higher than it would if its stress were linear in the strain, so the stresses give no reliable elastic constants. That can happen where a strain lets an open shell's orbitals or spins settle into another state, or where the crystal is near an instability."}, {"methods": ["small strains in a hybrid, on B3LYP in our DFT code"], "why": "It ran, and gave no value of this that we count. Its report says: There are no reliable elastic constants in B3LYP. A strained cell lies 1.0 meV per atom lower than it would if its stress were linear in the strain, so the stresses give no reliable elastic constants. That can happen where a strain lets an open shell's orbitals or spins settle into another state, or where the crystal is near an instability."}, {"methods": ["quasi-harmonic phonons (functional: PBEsol), on r²SCAN in our DFT code"], "why": "It ran, and gave no value of this that we count."}, {"methods": ["quasi-harmonic phonons in a learned potential (potential: PET-MAD), on r²SCAN in our DFT code"], "why": "Our set-up doesn't run it: PET-MAD learned from calculations without spin."}, {"methods": ["quasi-harmonic phonons in a learned potential (potential: PET-OMAD), on r²SCAN in our DFT code"], "why": "Our set-up doesn't run it: PET-OMAD learned from calculations without spin."}, {"methods": ["small strains, on revTPSS in VASP"], "why": "It ran, and gave no value of this that we count. Its report says: Stiffness: no reliable result. A strained cell lies 1.9 meV per atom higher than it would if its stress were linear in the strain, so the stresses give no reliable elastic constants. That can happen where a strain lets an open shell's orbitals or spins settle into another state, or where the crystal is near an instability."}, {"methods": ["small strains, on OFR2 in VASP"], "why": "It ran, and gave no value of this that we count. Its report says: Stiffness: no result. This state's structure is not its own minimum, so it has no elastic constants."}]}